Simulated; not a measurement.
{"formula": "RuGa2", "space_group": "Fddd", "property": "formation and cohesive energy", "units": {"formation energy": "eV per atom", "cohesive energy": "eV per atom"}, "notes": ["A measured enthalpy of formation is usually for about 298 K, and from the elements in their standard states. It includes zero-point motion and the heat that the compound and its elements take up from 0 K, which a calculated formation energy leaves out.", "The starting structure is a calculated one from the Materials Project, with 6 atoms in the primitive cell.", "A method without structure_from relaxed the crystal itself. Its time sums all of its runs on this crystal, with any search of magnetic orders. A method with structure_from starts from that ground state, whose runs its time leaves out, and so does one with relaxed_again_from, which then relaxes the crystal by its own method. Runs on elements and free atoms, which many crystals share, are mostly left out too. Machines differ, so like runs' times can differ severalfold. K-points are counted before symmetry."], "measured": [{"quantity": "enthalpy of formation", "value": -0.425, "conditions": "give or take 0.017, by direct synthesis calorimetry, taken here to be of the form with space group Fddd", "source": "Meschel and Kleppa, Journal of Alloys and Compounds, 2000"}, {"quantity": "cohesive energy", "value": 4.52, "conditions": "as an enthalpy, which we made from the first enthalpy of formation above and the elements' measured enthalpies of atomisation at 298 K", "source": "for the elements, Li, A Compendium of Geochemistry, 2000, Table I-2, mostly from the NBS tables of 1982; McBride et al., NASA Glenn Coefficients for Calculating Thermodynamic Properties of Individual Species, 2002", "remark": "Vibrations, and the free atoms' spin–orbit coupling, usually put such a value below the cohesive energy that is calculated without them, most of all with light or with heavy elements."}], "calculated": {"learned potentials": [{"method": "MACE-MPA-0 (a learned potential that was trained on PBE), at its own relaxed structure and not DFT's", "program": "UPET 0.3.1; MACE 0.3.16; ASE 3.30", "values": {"formation energy": -0.382}, "minus_measured": {"formation energy": 0.043}, "vCPU_hours": 0.19, "longest_run": "The learned potentials MACE-MPA-0, PET-MAD, PET-OMat and PET-OMATPES, relaxation in each (2 atoms): 28 s on 4 vCPUs (AMD EPYC)", "time_is_shared_with": ["PET-MAD", "PET-OMATPES", "PET-OMat"]}, {"method": "PET-MAD (a learned potential that was trained on r²SCAN), at its own relaxed structure and not DFT's", "program": "UPET 0.3.1; MACE 0.3.16; ASE 3.30", "values": {"formation energy": -0.446}, "minus_measured": {"formation energy": -0.021}, "vCPU_hours": 0.19, "longest_run": "The learned potentials MACE-MPA-0, PET-MAD, PET-OMat and PET-OMATPES, relaxation in each (2 atoms): 28 s on 4 vCPUs (AMD EPYC)", "time_is_shared_with": ["PET-OMATPES", "PET-OMat", "MACE-MPA-0"]}, {"method": "PET-OMat (a learned potential that was trained on PBE), at its own relaxed structure and not DFT's", "program": "UPET 0.3.1; MACE 0.3.16; ASE 3.30", "values": {"formation energy": -0.349}, "minus_measured": {"formation energy": 0.076}, "vCPU_hours": 0.19, "longest_run": "The learned potentials MACE-MPA-0, PET-MAD, PET-OMat and PET-OMATPES, relaxation in each (2 atoms): 28 s on 4 vCPUs (AMD EPYC)", "time_is_shared_with": ["PET-MAD", "PET-OMATPES", "MACE-MPA-0"]}, {"method": "PET-OMATPES (a learned potential that was trained on r²SCAN), at its own relaxed structure and not DFT's", "program": "UPET 0.3.1; MACE 0.3.16; ASE 3.30", "values": {"formation energy": -0.436}, "minus_measured": {"formation energy": -0.011}, "vCPU_hours": 0.19, "longest_run": "The learned potentials MACE-MPA-0, PET-MAD, PET-OMat and PET-OMATPES, relaxation in each (2 atoms): 28 s on 4 vCPUs (AMD EPYC)", "time_is_shared_with": ["PET-MAD", "PET-OMat", "MACE-MPA-0"]}], "the local density approximation": [{"method": "LDA", "program": "our DFT code", "notes": ["Its PAW files were made for PBE, and in tests two programs' LDA formation energies typically differed by 0.01 eV per atom, and by 0.02 in oxides."], "values": {"formation energy": -0.438}, "minus_measured": {"formation energy": -0.013}, "vCPU_hours": 0.054, "longest_run": "Our DFT code, LDA single point (6 atoms, 135 k-points, spin-polarised, light settings): 13 s on 4 vCPUs (Intel Xeon)"}], "GGAs": [{"method": "AM05", "program": "VASP 6.6.1", "values": {"formation energy": -0.452}, "minus_measured": {"formation energy": -0.027}}, {"method": "BLYP", "program": "our DFT code", "values": {"formation energy": -0.222}, "minus_measured": {"formation energy": 0.203}, "vCPU_hours": 0.097, "longest_run": "Our DFT code, BLYP single point (6 atoms, 10×10×10 k-mesh): 25 s on 4 vCPUs (Intel Xeon)"}, {"method": "PBE", "program": "VASP 6.6.1", "values": {"formation energy": -0.382}, "minus_measured": {"formation energy": 0.043}}, {"method": "PBE", "program": "our DFT code", "values": {"formation energy": -0.388}, "minus_measured": {"formation energy": 0.037}, "vCPU_hours": 0.048, "longest_run": "Our DFT code, PBE relaxation (6 atoms, 6×6×6 k-mesh, 6 steps): 7 s on 4 vCPUs (AMD EPYC)"}, {"method": "PBEsol", "program": "our DFT code", "values": {"formation energy": -0.437}, "minus_measured": {"formation energy": -0.012}, "vCPU_hours": 0.04, "longest_run": "Our DFT code, PBEsol single point with band energies (6 atoms, 256 k-points, bands at 259 k-points): 8 s on 4 vCPUs (AMD EPYC)"}, {"method": "PBEsol", "program": "VASP 6.6.1", "values": {"formation energy": -0.431}, "minus_measured": {"formation energy": -0.006}}, {"method": "revPBE", "program": "our DFT code", "values": {"formation energy": -0.374}, "minus_measured": {"formation energy": 0.051}, "vCPU_hours": 0.08, "longest_run": "Our DFT code, revPBE single point (6 atoms, 10×10×10 k-mesh): 24 s on 4 vCPUs (Intel Xeon)"}, {"method": "RPBE", "program": "our DFT code", "values": {"formation energy": -0.369}, "minus_measured": {"formation energy": 0.056}, "vCPU_hours": 0.063, "longest_run": "Our DFT code, RPBE relaxation (6 atoms, 6×6×6 k-mesh, 6 steps): 8 s on 4 vCPUs (AMD EPYC)"}], "GGAs with dispersion forces": [{"method": "BEEF-vdW", "program": "VASP 6.6.1", "values": {"formation energy": -0.367}, "minus_measured": {"formation energy": 0.058}}, {"method": "optB86b-vdW", "program": "VASP 6.6.1", "values": {"formation energy": -0.382}, "minus_measured": {"formation energy": 0.043}}, {"method": "optB88-vdW", "program": "VASP 6.6.1", "values": {"formation energy": -0.328}, "minus_measured": {"formation energy": 0.097}}, {"method": "PBE+D3", "program": "our DFT code", "values": {"formation energy": -0.449}, "minus_measured": {"formation energy": -0.024}, "vCPU_hours": 0.047, "longest_run": "Our DFT code, PBE+D3 single point with band energies (6 atoms, 256 k-points, bands at 259 k-points): 8 s on 4 vCPUs (AMD EPYC)"}, {"method": "rev-vdW-DF2", "program": "VASP 6.6.1", "values": {"formation energy": -0.363}, "minus_measured": {"formation energy": 0.062}}, {"method": "revPBE+D3", "program": "our DFT code", "values": {"formation energy": -0.491}, "minus_measured": {"formation energy": -0.066}, "vCPU_hours": 0.044, "longest_run": "Our DFT code, revPBE+D3 single point with band energies (6 atoms, 256 k-points, bands at 259 k-points): 8 s on 4 vCPUs (AMD EPYC)"}, {"method": "rVV10", "program": "VASP 6.6.1", "values": {"formation energy": -0.316}, "minus_measured": {"formation energy": 0.109}}, {"method": "vdW-DF-cx", "program": "VASP 6.6.1", "values": {"formation energy": -0.409}, "minus_measured": {"formation energy": 0.016}}, {"method": "vdW-DF2", "program": "VASP 6.6.1", "values": {"formation energy": -0.14}, "minus_measured": {"formation energy": 0.285}}, {"method": "vdW-DF3-opt2", "program": "VASP 6.6.1", "values": {"formation energy": -0.365}, "minus_measured": {"formation energy": 0.06}}, {"method": "BEEF-vdW, with its ensemble's spread", "program": "VASP 6.6.1", "relaxed_again_from": "r²SCAN", "uncertainty_of_the_calculation": {"formation energy": 0.13}, "values": {"formation energy": -0.367}, "minus_measured": {"formation energy": 0.058}}], "meta-GGAs": [{"method": "LAK", "program": "VASP 6.6.1", "values": {"formation energy": -0.447}, "minus_measured": {"formation energy": -0.022}}, {"method": "MS2", "program": "VASP 6.6.1", "values": {"formation energy": -0.47}, "minus_measured": {"formation energy": -0.045}}, {"method": "OFR2", "program": "VASP 6.6.1", "notes": ["In our tests this functional took one or more elements, which it isn't run on, to energies that seem too low by over 0.1 eV per atom. A compound could do the same."], "values": {"formation energy": -0.395}, "minus_measured": {"formation energy": 0.03}}, {"method": "revTPSS", "program": "VASP 6.6.1", "notes": ["In our tests this functional took one or more elements, which it isn't run on, to energies that seem too low by over 0.1 eV per atom. A compound could do the same."], "values": {"formation energy": -0.503}, "minus_measured": {"formation energy": -0.078}}, {"method": "r²SCAN", "program": "our DFT code", "values": {"formation energy": -0.439, "cohesive energy": 4.43}, "minus_measured": {"formation energy": -0.014, "cohesive energy": -0.09}, "vCPU_hours": 0.068, "longest_run": "Our DFT code, r²SCAN single point with band energies (6 atoms, 256 k-points, bands at 259 k-points): 12 s on 4 vCPUs (AMD EPYC)"}, {"method": "r²SCAN", "program": "VASP 6.6.1", "values": {"formation energy": -0.434, "cohesive energy": 4.42}, "minus_measured": {"formation energy": -0.009, "cohesive energy": -0.1}}, {"method": "r²SCAN", "program": "ABINIT 10.8.3", "values": {"formation energy": -0.44}, "minus_measured": {"formation energy": -0.015}}, {"method": "r²SCAN+D3", "program": "our DFT code", "values": {"formation energy": -0.468}, "minus_measured": {"formation energy": -0.043}, "vCPU_hours": 0.051, "longest_run": "Our DFT code, r²SCAN+D3 single point with band energies (6 atoms, 256 k-points, bands at 259 k-points): 9 s on 4 vCPUs (AMD EPYC)"}, {"method": "r²SCAN+D4", "program": "our DFT code", "values": {"formation energy": -0.467}, "minus_measured": {"formation energy": -0.042}, "vCPU_hours": 0.049, "longest_run": "Our DFT code, r²SCAN+D4 single point with band energies (6 atoms, 256 k-points, bands at 259 k-points): 9 s on 4 vCPUs (AMD EPYC)"}, {"method": "r²SCAN+rVV10", "program": "our DFT code", "values": {"formation energy": -0.455, "cohesive energy": 4.71}, "minus_measured": {"formation energy": -0.03, "cohesive energy": 0.19}, "vCPU_hours": 0.066, "longest_run": "Our DFT code, r²SCAN+rVV10 single point with band energies (6 atoms, 256 k-points, bands at 259 k-points): 15 s on 4 vCPUs (Intel Xeon Platinum 8488C)"}, {"method": "r²SCAN-L", "program": "VASP 6.6.1", "notes": ["In our tests this functional took one or more elements, which it isn't run on, to energies that seem too low by over 0.1 eV per atom. A compound could do the same."], "values": {"formation energy": -0.376}, "minus_measured": {"formation energy": 0.049}}, {"method": "SCAN", "program": "VASP 6.6.1", "values": {"formation energy": -0.457}, "minus_measured": {"formation energy": -0.032}}], "hybrid functionals": [{"method": "B3LYP", "program": "our DFT code", "values": {"formation energy": -0.419}, "minus_measured": {"formation energy": 0.006}, "vCPU_hours": 0.73, "longest_run": "Our DFT code, B3LYP single point (6 atoms, 5×5×5 k-mesh, spin-polarised): 43 s on 16 vCPUs (AMD EPYC)"}, {"method": "HSE06", "program": "our DFT code", "values": {"formation energy": -0.558}, "minus_measured": {"formation energy": -0.133}, "vCPU_hours": 0.59, "longest_run": "Our DFT code, HSE06 single point (6 atoms, 5×5×5 k-mesh, spin-polarised): 34 s on 16 vCPUs (AMD EPYC)"}, {"method": "HSE06", "program": "VASP 6.6.1", "values": {"formation energy": -0.544}, "minus_measured": {"formation energy": -0.119}}, {"method": "HSE06+D3", "program": "our DFT code", "values": {"formation energy": -0.646}, "minus_measured": {"formation energy": -0.221}, "vCPU_hours": 0.64, "longest_run": "Our DFT code, HSE06+D3 single point (6 atoms, 5×5×5 k-mesh, spin-polarised): 40 s on 16 vCPUs (AMD EPYC)"}, {"method": "HSEsol", "program": "our DFT code", "values": {"formation energy": -0.584}, "minus_measured": {"formation energy": -0.159}, "vCPU_hours": 1.5, "longest_run": "Our DFT code, HSEsol relaxation (6 atoms, 5×5×5 k-mesh, 7 steps): 1.7 min on 16 vCPUs (AMD EPYC)"}, {"method": "PBE0", "program": "our DFT code", "values": {"formation energy": -0.6}, "minus_measured": {"formation energy": -0.175}, "vCPU_hours": 0.68, "longest_run": "Our DFT code, PBE0 single point (6 atoms, 5×5×5 k-mesh, spin-polarised): 66 s on 16 vCPUs (Intel Xeon)"}, {"method": "r²SCAN0", "program": "our DFT code", "values": {"formation energy": -0.634}, "minus_measured": {"formation energy": -0.209}, "vCPU_hours": 0.87, "longest_run": "Our DFT code, r²SCAN0 single point (6 atoms, 5×5×5 k-mesh, spin-polarised): 59 s on 16 vCPUs (Intel Xeon)"}, {"method": "r²SCANh", "program": "our DFT code", "values": {"formation energy": -0.516}, "minus_measured": {"formation energy": -0.091}, "vCPU_hours": 0.91, "longest_run": "Our DFT code, r²SCANh single point (6 atoms, 5×5×5 k-mesh, spin-polarised): 68 s on 16 vCPUs (AMD EPYC)"}], "the RPA": [{"method": "RPA", "program": "VASP 6.6.1", "structure_from": "r²SCAN", "uncertainty_of_the_calculation": {"formation energy": 0.03, "cohesive energy": 0.11}, "notes": ["The RPA's orbitals, r²SCAN's and not PBEsol's, were chosen here partly because they matched measured energies and volumes slightly better, in tests that may have included this crystal."], "values": {"formation energy": -0.47, "cohesive energy": 4.48}, "minus_measured": {"formation energy": -0.04, "cohesive energy": -0.04}}]}, "without_a_value": [{"methods": ["AFQMC on cohesion, on r²SCAN in our DFT code"], "why": "It gave no result. Our DFT code calculated the energy by auxiliary-field quantum Monte Carlo (AFQMC) for the structure that r²SCAN relaxed, in a supercell of 6 atoms at one k-point, with a basis made from PBEsol's orbitals. VASP carried it to the infinite crystal by the random-phase approximation (RPA) on Hartree–Fock orbitals. There is no value, since the walk, which has no constraint, lost its mean phase in this supercell, so that its energy may be off by more than its error. Its energies give a cohesive energy of 4.73 ± 0.19 eV per atom, which is too unsure to count as a value. On the same structure, Hartree–Fock gives 0.90 eV per atom, and with the RPA's correlation on its orbitals it gives 3.97."}, {"methods": ["diffusion Monte Carlo on cohesion, on r²SCAN in our DFT code, using Quantum ESPRESSO 7.5 only for DFT steps"], "why": "It gave no result. The calculation failed on RuGa₂ in Fddd. It has almost no gap in LDA, whose orbitals this tool takes, and the tool is set up only for a clear one."}]}